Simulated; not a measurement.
{"formula": "InF3", "space_group": "R-3c", "property": "cell", "units": {"volume": "Å³ per atom", "a": "Å", "c": "Å"}, "notes": ["The measured volume is a single paper's, mostly at room temperature, and other papers' can differ from it by 1 or 2%.", "A calculated cell leaves out zero-point and thermal expansion, unless its method names them.", "The starting structure is a measured one from the Crystallography Open Database, with 8 atoms in the primitive cell.", "A method without structure_from relaxed the crystal itself. Its time sums all of its runs on this crystal, with any search of magnetic orders. A method with structure_from starts from that ground state, whose runs its time leaves out, and so does one with relaxed_again_from, which then relaxes the crystal by its own method. Runs on elements and free atoms, which many crystals share, are mostly left out too. Machines differ, so like runs' times can differ severalfold. K-points are counted before symmetry."], "measured": [{"quantity": "volume", "value": 15.18, "conditions": "at an unlisted temperature", "source": "Hoppe and Kissel, Journal of Fluorine Chemistry 24, 327, 1984; COD 1535574"}, {"quantity": "a", "value": 5.41, "conditions": "at an unlisted temperature", "source": "Hoppe and Kissel, Journal of Fluorine Chemistry 24, 327, 1984; COD 1535574"}, {"quantity": "c", "value": 14.377, "conditions": "at an unlisted temperature", "source": "Hoppe and Kissel, Journal of Fluorine Chemistry 24, 327, 1984; COD 1535574"}], "calculated": {"learned potentials": [{"method": "MACE-MPA-0 (a learned potential that was trained on PBE), at its own relaxed structure and not DFT's", "program": "UPET 0.3.1; MACE 0.3.16; ASE 3.30", "calculation": "a look by learned potentials", "values": {"volume": 16.28}, "minus_measured": {"volume": 1.1}, "vCPU_hours": 0.36, "longest_run": "The learned potentials MACE-MPA-0, PET-MAD, PET-OMat and PET-OMATPES, relaxation in each (24 atoms): 50 s on 4 vCPUs (AMD EPYC)", "time_is_shared_with": ["PET-MAD", "PET-OMATPES", "PET-OMat"]}, {"method": "PET-MAD (a learned potential that was trained on r²SCAN), at its own relaxed structure and not DFT's", "program": "UPET 0.3.1; MACE 0.3.16; ASE 3.30", "calculation": "a look by learned potentials", "values": {"volume": 14.47}, "minus_measured": {"volume": -0.71}, "vCPU_hours": 0.36, "longest_run": "The learned potentials MACE-MPA-0, PET-MAD, PET-OMat and PET-OMATPES, relaxation in each (24 atoms): 50 s on 4 vCPUs (AMD EPYC)", "time_is_shared_with": ["PET-OMATPES", "PET-OMat", "MACE-MPA-0"]}, {"method": "PET-OMat (a learned potential that was trained on PBE), at its own relaxed structure and not DFT's", "program": "UPET 0.3.1; MACE 0.3.16; ASE 3.30", "calculation": "a look by learned potentials", "values": {"volume": 16.18}, "minus_measured": {"volume": 1.0}, "vCPU_hours": 0.36, "longest_run": "The learned potentials MACE-MPA-0, PET-MAD, PET-OMat and PET-OMATPES, relaxation in each (24 atoms): 50 s on 4 vCPUs (AMD EPYC)", "time_is_shared_with": ["PET-MAD", "PET-OMATPES", "MACE-MPA-0"]}, {"method": "PET-OMATPES (a learned potential that was trained on r²SCAN), at its own relaxed structure and not DFT's", "program": "UPET 0.3.1; MACE 0.3.16; ASE 3.30", "calculation": "a look by learned potentials", "values": {"volume": 14.49}, "minus_measured": {"volume": -0.69}, "vCPU_hours": 0.36, "longest_run": "The learned potentials MACE-MPA-0, PET-MAD, PET-OMat and PET-OMATPES, relaxation in each (24 atoms): 50 s on 4 vCPUs (AMD EPYC)", "time_is_shared_with": ["PET-MAD", "PET-OMat", "MACE-MPA-0"]}], "the local density approximation": [{"method": "LDA", "program": "our DFT code", "values": {"volume": 13.58, "a": 5.084, "c": 14.561}, "minus_measured": {"volume": -1.6, "a": -0.326, "c": 0.184}, "volume_above_measured_percent": -10.5, "vCPU_hours": 0.027, "longest_run": "Our DFT code, LDA relaxation (8 atoms, 108 k-points, 7 steps): 5 s on 4 vCPUs (AMD EPYC)"}], "GGAs": [{"method": "AM05", "program": "VASP 6.6.1", "values": {"volume": 16.21, "a": 5.585, "c": 14.399}, "minus_measured": {"volume": 1.03, "a": 0.175, "c": 0.022}, "volume_above_measured_percent": 6.7}, {"method": "BLYP", "program": "our DFT code", "values": {"volume": 17.34, "a": 5.731, "c": 14.631}, "minus_measured": {"volume": 2.16, "a": 0.321, "c": 0.254}, "volume_above_measured_percent": 14.2, "vCPU_hours": 0.034, "longest_run": "Our DFT code, BLYP relaxation (8 atoms, 108 k-points, 11 steps): 10 s on 4 vCPUs (AMD EPYC)"}, {"method": "PBE", "program": "VASP 6.6.1", "values": {"volume": 16.4, "a": 5.586, "c": 14.566}, "minus_measured": {"volume": 1.22, "a": 0.176, "c": 0.189}, "volume_above_measured_percent": 8.0}, {"method": "PBE", "program": "our DFT code", "values": {"volume": 16.42, "a": 5.589, "c": 14.569}, "minus_measured": {"volume": 1.24, "a": 0.179, "c": 0.192}, "volume_above_measured_percent": 8.1, "vCPU_hours": 0.043, "longest_run": "Our DFT code, PBE relaxation (8 atoms, 108 k-points, 10 steps): 18 s on 4 vCPUs (Intel Xeon)"}, {"method": "PBEsol", "program": "our DFT code", "values": {"volume": 15.24, "a": 5.398, "c": 14.495}, "minus_measured": {"volume": 0.06, "a": -0.012, "c": 0.118}, "volume_above_measured_percent": 0.4, "vCPU_hours": 0.021, "longest_run": "Our DFT code, PBEsol relaxation (8 atoms, 108 k-points, 6 steps): 5 s on 4 vCPUs (AMD EPYC)"}, {"method": "PBEsol", "program": "VASP 6.6.1", "values": {"volume": 15.3, "a": 5.418, "c": 14.446}, "minus_measured": {"volume": 0.12, "a": 0.008, "c": 0.069}, "volume_above_measured_percent": 0.8}, {"method": "revPBE", "program": "our DFT code", "values": {"volume": 17.49, "a": 5.753, "c": 14.645}, "minus_measured": {"volume": 2.31, "a": 0.343, "c": 0.268}, "volume_above_measured_percent": 15.2, "vCPU_hours": 0.037, "longest_run": "Our DFT code, revPBE relaxation (8 atoms, 108 k-points, 11 steps): 11 s on 4 vCPUs (AMD EPYC)"}, {"method": "RPBE", "program": "our DFT code", "values": {"volume": 17.58, "a": 5.761, "c": 14.683}, "minus_measured": {"volume": 2.4, "a": 0.351, "c": 0.306}, "volume_above_measured_percent": 15.8, "vCPU_hours": 0.053, "longest_run": "Our DFT code, RPBE relaxation (8 atoms, 108 k-points, 11 steps): 22 s on 4 vCPUs (Intel Xeon)"}], "GGAs with dispersion forces": [{"method": "BEEF-vdW", "program": "VASP 6.6.1", "values": {"volume": 15.87, "a": 5.456, "c": 14.772}, "minus_measured": {"volume": 0.69, "a": 0.046, "c": 0.395}, "volume_above_measured_percent": 4.5}, {"method": "optB86b-vdW", "program": "VASP 6.6.1", "values": {"volume": 14.4, "a": 5.198, "c": 14.765}, "minus_measured": {"volume": -0.78, "a": -0.212, "c": 0.388}, "volume_above_measured_percent": -5.2}, {"method": "optB88-vdW", "program": "VASP 6.6.1", "values": {"volume": 14.47, "a": 5.206, "c": 14.797}, "minus_measured": {"volume": -0.71, "a": -0.204, "c": 0.42}, "volume_above_measured_percent": -4.7}, {"method": "PBE+D3", "program": "our DFT code", "values": {"volume": 15.13, "a": 5.336, "c": 14.725}, "minus_measured": {"volume": -0.05, "a": -0.074, "c": 0.348}, "volume_above_measured_percent": -0.3, "vCPU_hours": 0.026, "longest_run": "Our DFT code, PBE+D3 relaxation (8 atoms, 108 k-points, 6 steps): 5 s on 4 vCPUs (AMD EPYC)"}, {"method": "rev-vdW-DF2", "program": "VASP 6.6.1", "values": {"volume": 14.66, "a": 5.25, "c": 14.737}, "minus_measured": {"volume": -0.52, "a": -0.16, "c": 0.36}, "volume_above_measured_percent": -3.5}, {"method": "revPBE+D3", "program": "our DFT code", "values": {"volume": 15.28, "a": 5.347, "c": 14.809}, "minus_measured": {"volume": 0.1, "a": -0.063, "c": 0.432}, "volume_above_measured_percent": 0.6, "vCPU_hours": 0.03, "longest_run": "Our DFT code, revPBE+D3 relaxation (8 atoms, 108 k-points, 6 steps): 6 s on 4 vCPUs (AMD EPYC)"}, {"method": "rVV10", "program": "VASP 6.6.1", "values": {"volume": 14.6, "a": 5.215, "c": 14.876}, "minus_measured": {"volume": -0.58, "a": -0.195, "c": 0.499}, "volume_above_measured_percent": -3.8}, {"method": "vdW-DF-cx", "program": "VASP 6.6.1", "values": {"volume": 14.72, "a": 5.272, "c": 14.675}, "minus_measured": {"volume": -0.46, "a": -0.138, "c": 0.298}, "volume_above_measured_percent": -3.1}, {"method": "vdW-DF2", "program": "VASP 6.6.1", "values": {"volume": 15.5, "a": 5.357, "c": 14.966}, "minus_measured": {"volume": 0.32, "a": -0.053, "c": 0.589}, "volume_above_measured_percent": 2.1}, {"method": "vdW-DF3-opt2", "program": "VASP 6.6.1", "values": {"volume": 14.42, "a": 5.205, "c": 14.746}, "minus_measured": {"volume": -0.76, "a": -0.205, "c": 0.369}, "volume_above_measured_percent": -5.1}], "meta-GGAs": [{"method": "LAK", "program": "VASP 6.6.1", "values": {"volume": 14.43, "a": 5.208, "c": 14.746}, "minus_measured": {"volume": -0.75, "a": -0.202, "c": 0.369}, "volume_above_measured_percent": -5.0}, {"method": "MS2", "program": "VASP 6.6.1", "values": {"volume": 15.13, "a": 5.382, "c": 14.479}, "minus_measured": {"volume": -0.05, "a": -0.028, "c": 0.102}, "volume_above_measured_percent": -0.3}, {"method": "revTPSS", "program": "VASP 6.6.1", "values": {"volume": 16.27, "a": 5.579, "c": 14.483}, "minus_measured": {"volume": 1.09, "a": 0.169, "c": 0.106}, "volume_above_measured_percent": 7.1}, {"method": "r²SCAN", "program": "our DFT code", "values": {"volume": 14.77, "a": 5.294, "c": 14.604}, "minus_measured": {"volume": -0.41, "a": -0.116, "c": 0.227}, "volume_above_measured_percent": -2.7, "vCPU_hours": 0.049, "longest_run": "Our DFT code, r²SCAN relaxation (8 atoms, 108 k-points, 6 steps): 8 s on 4 vCPUs (AMD EPYC)"}, {"method": "r²SCAN", "program": "VASP 6.6.1", "values": {"volume": 14.75, "a": 5.291, "c": 14.607}, "minus_measured": {"volume": -0.43, "a": -0.119, "c": 0.23}, "volume_above_measured_percent": -2.8}, {"method": "r²SCAN", "program": "ABINIT 10.8.3", "values": {"volume": 14.92, "a": 5.326, "c": 14.576}, "minus_measured": {"volume": -0.26, "a": -0.084, "c": 0.199}, "volume_above_measured_percent": -1.7}, {"method": "r²SCAN+D3", "program": "our DFT code", "values": {"volume": 14.32, "a": 5.202, "c": 14.663}, "minus_measured": {"volume": -0.86, "a": -0.208, "c": 0.286}, "volume_above_measured_percent": -5.7, "vCPU_hours": 0.047, "longest_run": "Our DFT code, r²SCAN+D3 relaxation (8 atoms, 4×4×4 k-mesh, 7 steps): 10 s on 4 vCPUs (AMD EPYC)"}, {"method": "r²SCAN+D4", "program": "our DFT code", "values": {"volume": 14.37, "a": 5.21, "c": 14.665}, "minus_measured": {"volume": -0.81, "a": -0.2, "c": 0.288}, "volume_above_measured_percent": -5.4, "vCPU_hours": 0.041, "longest_run": "Our DFT code, r²SCAN+D4 relaxation (8 atoms, 4×4×4 k-mesh, 7 steps): 10 s on 4 vCPUs (AMD EPYC)"}, {"method": "r²SCAN+rVV10", "program": "our DFT code", "values": {"volume": 13.96, "a": 5.126, "c": 14.723}, "minus_measured": {"volume": -1.22, "a": -0.284, "c": 0.346}, "volume_above_measured_percent": -8.1, "vCPU_hours": 0.1, "longest_run": "Our DFT code, r²SCAN+rVV10 relaxation (8 atoms, 4×4×4 k-mesh, 6 steps): 24 s on 4 vCPUs (AMD EPYC)"}, {"method": "SCAN", "program": "VASP 6.6.1", "values": {"volume": 14.48, "a": 5.242, "c": 14.606}, "minus_measured": {"volume": -0.7, "a": -0.168, "c": 0.229}, "volume_above_measured_percent": -4.6}], "hybrid functionals": [{"method": "B3LYP", "program": "our DFT code", "values": {"volume": 16.91, "a": 5.687, "c": 14.49}, "minus_measured": {"volume": 1.73, "a": 0.277, "c": 0.113}, "volume_above_measured_percent": 11.4, "vCPU_hours": 0.34, "longest_run": "Our DFT code, B3LYP relaxation (8 atoms, 3×3×3 k-mesh, 7 steps): 34 s on 16 vCPUs (AMD EPYC)"}, {"method": "HSE06", "program": "our DFT code", "values": {"volume": 16.4, "a": 5.622, "c": 14.381}, "minus_measured": {"volume": 1.22, "a": 0.212, "c": 0.004}, "volume_above_measured_percent": 8.0, "vCPU_hours": 0.21, "longest_run": "Our DFT code, HSE06 relaxation (8 atoms, 3×3×3 k-mesh, 8 steps): 13 s on 16 vCPUs (AMD EPYC)"}, {"method": "HSE06", "program": "VASP 6.6.1", "values": {"volume": 16.41, "a": 5.623, "c": 14.378}, "minus_measured": {"volume": 1.23, "a": 0.213, "c": 0.001}, "volume_above_measured_percent": 8.0}, {"method": "HSE06+D3", "program": "our DFT code", "values": {"volume": 14.83, "a": 5.316, "c": 14.546}, "minus_measured": {"volume": -0.35, "a": -0.094, "c": 0.169}, "volume_above_measured_percent": -2.3, "vCPU_hours": 0.31, "longest_run": "Our DFT code, HSE06+D3 relaxation (8 atoms, 3×3×3 k-mesh, 6 steps): 34 s on 16 vCPUs (Intel Xeon)"}, {"method": "HSEsol", "program": "our DFT code", "values": {"volume": 15.7, "a": 5.52, "c": 14.28}, "minus_measured": {"volume": 0.52, "a": 0.11, "c": -0.097}, "volume_above_measured_percent": 3.4, "vCPU_hours": 0.46, "longest_run": "Our DFT code, HSEsol relaxation (8 atoms, 3×3×3 k-mesh, 6 steps): 63 s on 16 vCPUs (Intel Xeon)"}, {"method": "PBE0", "program": "our DFT code", "values": {"volume": 16.44, "a": 5.631, "c": 14.373}, "minus_measured": {"volume": 1.26, "a": 0.221, "c": -0.004}, "volume_above_measured_percent": 8.3, "vCPU_hours": 0.36, "longest_run": "Our DFT code, PBE0 relaxation (8 atoms, 3×3×3 k-mesh, 8 steps): 32 s on 16 vCPUs (AMD EPYC)"}, {"method": "r²SCAN0", "program": "our DFT code", "values": {"volume": 15.3, "a": 5.431, "c": 14.372}, "minus_measured": {"volume": 0.12, "a": 0.021, "c": -0.005}, "volume_above_measured_percent": 0.8, "vCPU_hours": 0.63, "longest_run": "Our DFT code, r²SCAN0 relaxation (8 atoms, 3×3×3 k-mesh, 7 steps): 1.9 min on 16 vCPUs (Intel Xeon)"}, {"method": "r²SCANh", "program": "our DFT code", "values": {"volume": 14.9, "a": 5.331, "c": 14.53}, "minus_measured": {"volume": -0.28, "a": -0.079, "c": 0.153}, "volume_above_measured_percent": -1.9, "vCPU_hours": 0.45, "longest_run": "Our DFT code, r²SCANh relaxation (8 atoms, 3×3×3 k-mesh, 6 steps): 56 s on 16 vCPUs (AMD EPYC)"}]}, "without_a_value": [{"methods": ["r²SCAN-L in VASP"], "why": "Our set-up doesn't run it."}, {"methods": ["OFR2 in VASP"], "why": "Our set-up doesn't run it."}]}